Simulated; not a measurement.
{"formula": "Fe", "space_group": "Im-3m", "property": "Sommerfeld coefficient", "units": {"Sommerfeld coefficient": "mJ/(mol K²)"}, "notes": ["A measured coefficient includes the enhancement of the electrons' mass by phonons and by spin fluctuations.", "The measured volume is a single paper's, mostly at room temperature, and other papers' can differ from it by 1 or 2%.", "A value from a ground state's bands leaves out spin–orbit coupling.", "The starting structure is a measured one from the Crystallography Open Database, with 1 atom in the primitive cell.", "Each ground state has the lowest of a few collinear magnetic orders, which needn't be the real crystal's.", "A method without structure_from relaxed the crystal itself. Its time sums all of its runs on this crystal, with any search of magnetic orders. A method with structure_from starts from that ground state, whose runs its time leaves out, and so does one with relaxed_again_from, which then relaxes the crystal by its own method. Runs on elements and free atoms, which many crystals share, are mostly left out too. Machines differ, so like runs' times can differ severalfold. K-points are counted before symmetry."], "measured": [{"quantity": "Sommerfeld coefficient", "value": 4.89, "conditions": "below 10 K, from the heat capacity", "source": "Hill et al., arXiv:0708.1432, 2007"}], "calculated": {"the local density approximation": [{"method": "LDA's bands alone, averaged over about 0.1 eV", "program": "our DFT code", "qualified_as": {"Sommerfeld coefficient": "in its own ferromagnetic order"}, "values": {"Sommerfeld coefficient": 2.29}, "minus_measured": {"Sommerfeld coefficient": -2.6}, "volume_above_measured_percent": -11.4, "magnetic_order": "ferromagnetic", "vCPU_hours": 3.1, "longest_run": "Our DFT code, LDA relaxation (2 atoms, 4,536 k-points, spin-polarised, 15 steps): 3.5 min on 4 vCPUs (Intel Xeon)"}], "GGAs": [{"method": "AM05's bands alone, averaged over about 0.1 eV", "program": "VASP 6.6.1", "qualified_as": {"Sommerfeld coefficient": "in its own ferromagnetic order"}, "values": {"Sommerfeld coefficient": 2.25}, "minus_measured": {"Sommerfeld coefficient": -2.64}, "volume_above_measured_percent": -8.1, "magnetic_order": "ferromagnetic"}, {"method": "BLYP's bands alone, averaged over about 0.1 eV", "program": "our DFT code", "qualified_as": {"Sommerfeld coefficient": "in its own ferromagnetic order"}, "values": {"Sommerfeld coefficient": 2.51}, "minus_measured": {"Sommerfeld coefficient": -2.38}, "volume_above_measured_percent": 0.9, "magnetic_order": "ferromagnetic", "vCPU_hours": 0.53, "longest_run": "Our DFT code, BLYP relaxation (4 atoms, 810 k-points, spin-polarised, 8 steps): 86 s on 4 vCPUs (Intel Xeon)"}, {"method": "PBE's bands alone, averaged over about 0.1 eV", "program": "our DFT code", "qualified_as": {"Sommerfeld coefficient": "in its own ferromagnetic order"}, "values": {"Sommerfeld coefficient": 2.32}, "minus_measured": {"Sommerfeld coefficient": -2.57}, "volume_above_measured_percent": -3.4, "magnetic_order": "ferromagnetic", "vCPU_hours": 0.47, "longest_run": "Our DFT code, PBE relaxation (2 atoms, 4,000 k-points, spin-polarised, 14 steps): 56 s on 4 vCPUs (AMD EPYC)"}, {"method": "PBEsol's bands alone, averaged over about 0.1 eV", "program": "our DFT code", "qualified_as": {"Sommerfeld coefficient": "in its own ferromagnetic order"}, "values": {"Sommerfeld coefficient": 2.23}, "minus_measured": {"Sommerfeld coefficient": -2.66}, "volume_above_measured_percent": -7.9, "magnetic_order": "ferromagnetic", "vCPU_hours": 0.67, "longest_run": "Our DFT code, PBEsol relaxation (4 atoms, 1,024 k-points, spin-polarised, 18 steps): 2.6 min on 4 vCPUs (Intel Xeon)"}, {"method": "revPBE's bands alone, averaged over about 0.1 eV", "program": "our DFT code", "qualified_as": {"Sommerfeld coefficient": "in its own ferromagnetic order"}, "values": {"Sommerfeld coefficient": 2.39}, "minus_measured": {"Sommerfeld coefficient": -2.5}, "volume_above_measured_percent": -1.3, "magnetic_order": "ferromagnetic", "vCPU_hours": 0.45, "longest_run": "Our DFT code, revPBE relaxation (2 atoms, 4,000 k-points, spin-polarised, 12 steps): 61 s on 4 vCPUs (AMD EPYC)"}, {"method": "RPBE's bands alone, averaged over about 0.1 eV", "program": "our DFT code", "qualified_as": {"Sommerfeld coefficient": "in its own ferromagnetic order"}, "values": {"Sommerfeld coefficient": 2.43}, "minus_measured": {"Sommerfeld coefficient": -2.46}, "volume_above_measured_percent": -0.4, "magnetic_order": "ferromagnetic", "vCPU_hours": 0.49, "longest_run": "Our DFT code, RPBE relaxation (4 atoms, 810 k-points, spin-polarised, 8 steps): 79 s on 4 vCPUs (Intel Xeon)"}], "GGAs with dispersion forces": [{"method": "BEEF-vdW's bands alone, averaged over about 0.1 eV", "program": "VASP 6.6.1", "qualified_as": {"Sommerfeld coefficient": "in its own ferromagnetic order"}, "values": {"Sommerfeld coefficient": 2.52}, "minus_measured": {"Sommerfeld coefficient": -2.37}, "volume_above_measured_percent": -0.8, "magnetic_order": "ferromagnetic"}, {"method": "optB86b-vdW's bands alone, averaged over about 0.1 eV", "program": "VASP 6.6.1", "qualified_as": {"Sommerfeld coefficient": "in its own ferromagnetic order"}, "values": {"Sommerfeld coefficient": 2.29}, "minus_measured": {"Sommerfeld coefficient": -2.6}, "volume_above_measured_percent": -5.9, "magnetic_order": "ferromagnetic"}, {"method": "optB88-vdW's bands alone, averaged over about 0.1 eV", "program": "VASP 6.6.1", "qualified_as": {"Sommerfeld coefficient": "in its own ferromagnetic order"}, "values": {"Sommerfeld coefficient": 2.35}, "minus_measured": {"Sommerfeld coefficient": -2.54}, "volume_above_measured_percent": -4.3, "magnetic_order": "ferromagnetic"}, {"method": "PBE+D3's bands alone, averaged over about 0.1 eV", "program": "our DFT code", "qualified_as": {"Sommerfeld coefficient": "in its own ferromagnetic order"}, "values": {"Sommerfeld coefficient": 2.25}, "minus_measured": {"Sommerfeld coefficient": -2.64}, "volume_above_measured_percent": -6.0, "magnetic_order": "ferromagnetic", "vCPU_hours": 0.53, "longest_run": "Our DFT code, PBE+D3 relaxation (4 atoms, 4,840 k-points, spin-polarised, 7 steps): 65 s on 16 vCPUs (Intel Xeon)"}, {"method": "rev-vdW-DF2's bands alone, averaged over about 0.1 eV", "program": "VASP 6.6.1", "qualified_as": {"Sommerfeld coefficient": "in its own ferromagnetic order"}, "values": {"Sommerfeld coefficient": 2.3}, "minus_measured": {"Sommerfeld coefficient": -2.59}, "volume_above_measured_percent": -5.7, "magnetic_order": "ferromagnetic"}, {"method": "revPBE+D3's bands alone, averaged over about 0.1 eV", "program": "our DFT code", "qualified_as": {"Sommerfeld coefficient": "in its own ferromagnetic order"}, "values": {"Sommerfeld coefficient": 2.23}, "minus_measured": {"Sommerfeld coefficient": -2.66}, "volume_above_measured_percent": -6.3, "magnetic_order": "ferromagnetic", "vCPU_hours": 0.92, "longest_run": "Our DFT code, revPBE+D3 relaxation (4 atoms, 4,840 k-points, spin-polarised, 7 steps): 98 s on 16 vCPUs (AMD EPYC)"}, {"method": "rVV10's bands alone, averaged over about 0.1 eV", "program": "VASP 6.6.1", "qualified_as": {"Sommerfeld coefficient": "in its own ferromagnetic order"}, "values": {"Sommerfeld coefficient": 2.35}, "minus_measured": {"Sommerfeld coefficient": -2.54}, "volume_above_measured_percent": -2.6, "magnetic_order": "ferromagnetic"}, {"method": "vdW-DF-cx's bands alone, averaged over about 0.1 eV", "program": "VASP 6.6.1", "qualified_as": {"Sommerfeld coefficient": "in its own ferromagnetic order"}, "values": {"Sommerfeld coefficient": 2.25}, "minus_measured": {"Sommerfeld coefficient": -2.64}, "volume_above_measured_percent": -7.1, "magnetic_order": "ferromagnetic"}, {"method": "vdW-DF2's bands alone, averaged over about 0.1 eV", "program": "VASP 6.6.1", "qualified_as": {"Sommerfeld coefficient": "in its own ferromagnetic order"}, "values": {"Sommerfeld coefficient": 2.57}, "minus_measured": {"Sommerfeld coefficient": -2.32}, "volume_above_measured_percent": 3.0, "magnetic_order": "ferromagnetic"}, {"method": "vdW-DF3-opt2's bands alone, averaged over about 0.1 eV", "program": "VASP 6.6.1", "qualified_as": {"Sommerfeld coefficient": "in its own ferromagnetic order"}, "values": {"Sommerfeld coefficient": 2.29}, "minus_measured": {"Sommerfeld coefficient": -2.6}, "volume_above_measured_percent": -6.0, "magnetic_order": "ferromagnetic"}], "meta-GGAs": [{"method": "LAK's bands alone, averaged over about 0.1 eV", "program": "VASP 6.6.1", "qualified_as": {"Sommerfeld coefficient": "in its own ferromagnetic order"}, "values": {"Sommerfeld coefficient": 1.72}, "minus_measured": {"Sommerfeld coefficient": -3.17}, "volume_above_measured_percent": 7.6, "magnetic_order": "ferromagnetic"}, {"method": "MS2's bands alone, averaged over about 0.1 eV", "program": "VASP 6.6.1", "qualified_as": {"Sommerfeld coefficient": "in its own ferromagnetic order"}, "values": {"Sommerfeld coefficient": 1.88}, "minus_measured": {"Sommerfeld coefficient": -3.01}, "volume_above_measured_percent": -7.7, "magnetic_order": "ferromagnetic"}, {"method": "OFR2's bands alone, averaged over about 0.1 eV", "program": "VASP 6.6.1", "qualified_as": {"Sommerfeld coefficient": "in its own ferromagnetic order"}, "values": {"Sommerfeld coefficient": 2.08}, "minus_measured": {"Sommerfeld coefficient": -2.81}, "volume_above_measured_percent": -7.0, "magnetic_order": "ferromagnetic"}, {"method": "revTPSS's bands alone, averaged over about 0.1 eV", "program": "VASP 6.6.1", "qualified_as": {"Sommerfeld coefficient": "in its own ferromagnetic order"}, "values": {"Sommerfeld coefficient": 2.1}, "minus_measured": {"Sommerfeld coefficient": -2.79}, "volume_above_measured_percent": -7.6, "magnetic_order": "ferromagnetic"}, {"method": "r²SCAN's bands alone, averaged over about 0.1 eV", "program": "our DFT code", "qualified_as": {"Sommerfeld coefficient": "in its own ferromagnetic order"}, "values": {"Sommerfeld coefficient": 1.72}, "minus_measured": {"Sommerfeld coefficient": -3.17}, "volume_above_measured_percent": 0.1, "magnetic_order": "ferromagnetic", "vCPU_hours": 1.5, "longest_run": "Our DFT code, r²SCAN relaxation (2 atoms, 8,664 k-points, spin-polarised, 7 steps): 1.8 min on 16 vCPUs (Intel Xeon)"}, {"method": "r²SCAN's bands alone, averaged over about 0.1 eV", "program": "VASP 6.6.1", "qualified_as": {"Sommerfeld coefficient": "in its own ferromagnetic order"}, "values": {"Sommerfeld coefficient": 1.72}, "minus_measured": {"Sommerfeld coefficient": -3.17}, "volume_above_measured_percent": -0.4, "magnetic_order": "ferromagnetic"}, {"method": "r²SCAN+D3's bands alone, averaged over about 0.1 eV", "program": "our DFT code", "qualified_as": {"Sommerfeld coefficient": "in its own ferromagnetic order"}, "values": {"Sommerfeld coefficient": 1.69}, "minus_measured": {"Sommerfeld coefficient": -3.2}, "volume_above_measured_percent": -1.0, "magnetic_order": "ferromagnetic", "vCPU_hours": 1.3, "longest_run": "Our DFT code, r²SCAN+D3 relaxation (4 atoms, 810 k-points, spin-polarised, 10 steps): 1.8 min on 16 vCPUs (AMD EPYC)"}, {"method": "r²SCAN+D4's bands alone, averaged over about 0.1 eV", "program": "our DFT code", "qualified_as": {"Sommerfeld coefficient": "in its own ferromagnetic order"}, "values": {"Sommerfeld coefficient": 1.7}, "minus_measured": {"Sommerfeld coefficient": -3.19}, "volume_above_measured_percent": -0.6, "magnetic_order": "ferromagnetic", "vCPU_hours": 1.2, "longest_run": "Our DFT code, r²SCAN+D4 relaxation (4 atoms, 4,840 k-points, spin-polarised, 8 steps): 79 s on 16 vCPUs (AMD EPYC)"}, {"method": "r²SCAN+rVV10's bands alone, averaged over about 0.1 eV", "program": "our DFT code", "qualified_as": {"Sommerfeld coefficient": "in its own ferromagnetic order"}, "values": {"Sommerfeld coefficient": 1.69}, "minus_measured": {"Sommerfeld coefficient": -3.2}, "volume_above_measured_percent": -0.9, "magnetic_order": "ferromagnetic", "vCPU_hours": 1.6, "longest_run": "Our DFT code, r²SCAN+rVV10 relaxation (4 atoms, 810 k-points, spin-polarised, 10 steps): 2.7 min on 16 vCPUs (AMD EPYC)"}]}, "without_a_value": [{"methods": ["PBE+U in our DFT code"], "why": "Our set-up doesn't run it: PBE+U's Hubbard U and elements' energies were fitted to oxides, and don't hold in an alloy."}, {"methods": ["SCAN in VASP"], "why": "Our set-up doesn't run it."}]}